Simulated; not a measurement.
{"formula": "HfB2", "space_group": "P6/mmm", "property": "cell", "units": {"volume": "Å³ per atom", "a": "Å", "c": "Å"}, "notes": ["The measured volume is a single paper's, mostly at room temperature, and other papers' can differ from it by 1 or 2%.", "A calculated cell leaves out zero-point and thermal expansion, unless its method names them.", "The starting structure is a measured one from the Crystallography Open Database, with 3 atoms in the primitive cell.", "A method without structure_from relaxed the crystal itself. Its time sums all of its runs on this crystal, with any search of magnetic orders. A method with structure_from starts from that ground state, whose runs its time leaves out, and so does one with relaxed_again_from, which then relaxes the crystal by its own method. Runs on elements and free atoms, which many crystals share, are mostly left out too. Machines differ, so like runs' times can differ severalfold. K-points are counted before symmetry."], "measured": [{"quantity": "volume", "value": 9.9, "conditions": "at an unlisted temperature", "source": "Holleck, Journal of Nuclear Materials, 1967; COD 1510711"}, {"quantity": "a", "value": 3.14, "conditions": "at an unlisted temperature", "source": "Holleck, Journal of Nuclear Materials, 1967; COD 1510711"}, {"quantity": "c", "value": 3.48, "conditions": "at an unlisted temperature", "source": "Holleck, Journal of Nuclear Materials, 1967; COD 1510711"}], "calculated": {"learned potentials": [{"method": "MACE-MPA-0 (a learned potential that was trained on PBE), at its own relaxed structure and not DFT's", "program": "UPET 0.3.1; MACE 0.3.16; ASE 3.30", "calculation": "a look by learned potentials", "values": {"volume": 9.98}, "minus_measured": {"volume": 0.08}, "vCPU_hours": 0.17, "longest_run": "The learned potentials MACE-MPA-0, PET-MAD, PET-OMat and PET-OMATPES, relaxation in each (2 atoms): 31 s on 4 vCPUs (AMD EPYC)", "time_is_shared_with": ["PET-MAD", "PET-OMATPES", "PET-OMat"]}, {"method": "PET-MAD (a learned potential that was trained on r²SCAN), at its own relaxed structure and not DFT's", "program": "UPET 0.3.1; MACE 0.3.16; ASE 3.30", "calculation": "a look by learned potentials", "values": {"volume": 9.78}, "minus_measured": {"volume": -0.12}, "vCPU_hours": 0.17, "longest_run": "The learned potentials MACE-MPA-0, PET-MAD, PET-OMat and PET-OMATPES, relaxation in each (2 atoms): 31 s on 4 vCPUs (AMD EPYC)", "time_is_shared_with": ["PET-OMATPES", "PET-OMat", "MACE-MPA-0"]}, {"method": "PET-OMat (a learned potential that was trained on PBE), at its own relaxed structure and not DFT's", "program": "UPET 0.3.1; MACE 0.3.16; ASE 3.30", "calculation": "a look by learned potentials", "values": {"volume": 9.95}, "minus_measured": {"volume": 0.05}, "vCPU_hours": 0.17, "longest_run": "The learned potentials MACE-MPA-0, PET-MAD, PET-OMat and PET-OMATPES, relaxation in each (2 atoms): 31 s on 4 vCPUs (AMD EPYC)", "time_is_shared_with": ["PET-MAD", "PET-OMATPES", "MACE-MPA-0"]}, {"method": "PET-OMATPES (a learned potential that was trained on r²SCAN), at its own relaxed structure and not DFT's", "program": "UPET 0.3.1; MACE 0.3.16; ASE 3.30", "calculation": "a look by learned potentials", "values": {"volume": 9.86}, "minus_measured": {"volume": -0.04}, "vCPU_hours": 0.17, "longest_run": "The learned potentials MACE-MPA-0, PET-MAD, PET-OMat and PET-OMATPES, relaxation in each (2 atoms): 31 s on 4 vCPUs (AMD EPYC)", "time_is_shared_with": ["PET-MAD", "PET-OMat", "MACE-MPA-0"]}], "the local density approximation": [{"method": "LDA", "program": "our DFT code", "values": {"volume": 9.51, "a": 3.103, "c": 3.421}, "minus_measured": {"volume": -0.39, "a": -0.037, "c": -0.059}, "volume_above_measured_percent": -4.0, "vCPU_hours": 0.043, "longest_run": "Our DFT code, LDA relaxation (3 atoms, 8,379 k-points, 6 steps): 22 s on 4 vCPUs (AMD EPYC)"}], "GGAs": [{"method": "AM05", "program": "VASP 6.6.1", "values": {"volume": 9.72, "a": 3.127, "c": 3.444}, "minus_measured": {"volume": -0.18, "a": -0.013, "c": -0.036}, "volume_above_measured_percent": -1.8}, {"method": "BLYP", "program": "our DFT code", "values": {"volume": 10.23, "a": 3.158, "c": 3.554}, "minus_measured": {"volume": 0.33, "a": 0.018, "c": 0.074}, "volume_above_measured_percent": 3.3, "vCPU_hours": 0.049, "longest_run": "Our DFT code, BLYP relaxation (3 atoms, 8,379 k-points, 6 steps): 25 s on 4 vCPUs (Intel Xeon)"}, {"method": "PBE", "program": "VASP 6.6.1", "values": {"volume": 9.98, "a": 3.146, "c": 3.493}, "minus_measured": {"volume": 0.08, "a": 0.006, "c": 0.013}, "volume_above_measured_percent": 0.7}, {"method": "PBE", "program": "our DFT code", "values": {"volume": 9.96, "a": 3.146, "c": 3.486}, "minus_measured": {"volume": 0.06, "a": 0.006, "c": 0.006}, "volume_above_measured_percent": 0.5, "vCPU_hours": 0.03, "longest_run": "Our DFT code, PBE relaxation (3 atoms, 8,379 k-points, 6 steps): 14 s on 4 vCPUs (AMD EPYC)"}, {"method": "PBEsol", "program": "our DFT code", "values": {"volume": 9.73, "a": 3.128, "c": 3.446}, "minus_measured": {"volume": -0.17, "a": -0.012, "c": -0.034}, "volume_above_measured_percent": -1.8, "vCPU_hours": 0.034, "longest_run": "Our DFT code, PBEsol relaxation (3 atoms, 8,379 k-points, 6 steps): 14 s on 4 vCPUs (AMD EPYC)"}, {"method": "PBEsol", "program": "VASP 6.6.1", "values": {"volume": 9.76, "a": 3.128, "c": 3.455}, "minus_measured": {"volume": -0.14, "a": -0.012, "c": -0.025}, "volume_above_measured_percent": -1.5}, {"method": "revPBE", "program": "our DFT code", "values": {"volume": 10.09, "a": 3.158, "c": 3.502}, "minus_measured": {"volume": 0.19, "a": 0.018, "c": 0.022}, "volume_above_measured_percent": 1.8, "vCPU_hours": 0.038, "longest_run": "Our DFT code, revPBE relaxation (3 atoms, 8,379 k-points, 5 steps): 20 s on 4 vCPUs (AMD EPYC)"}, {"method": "RPBE", "program": "our DFT code", "values": {"volume": 10.13, "a": 3.163, "c": 3.508}, "minus_measured": {"volume": 0.23, "a": 0.023, "c": 0.028}, "volume_above_measured_percent": 2.3, "vCPU_hours": 0.03, "longest_run": "Our DFT code, RPBE relaxation (3 atoms, 8,379 k-points, 6 steps): 13 s on 4 vCPUs (AMD EPYC)"}, {"method": "PBEsol, at 300 K with vibrations, on the crystal relaxed again in that", "program": "Our DFT code; the learned potential PET-OMAD; the learned potential PET-MAD; the learned potential PET-OMat", "relaxed_again_from": "r²SCAN", "calculation": "quasi-harmonic phonons", "notes": ["Learned potentials only chose its wavevectors and screened its stability."], "values": {"volume": 9.83}, "details": {"volume": "and 9.73 without them"}, "minus_measured": {"volume": -0.07}, "vCPU_hours": 3.7, "longest_run": "Our DFT code, PBEsol single point (12 atoms, 245 k-points): 56 s on 4 vCPUs (Intel Xeon)"}], "GGAs with dispersion forces": [{"method": "BEEF-vdW", "program": "VASP 6.6.1", "values": {"volume": 9.96, "a": 3.144, "c": 3.491}, "minus_measured": {"volume": 0.06, "a": 0.004, "c": 0.011}, "volume_above_measured_percent": 0.6}, {"method": "optB86b-vdW", "program": "VASP 6.6.1", "values": {"volume": 9.9, "a": 3.138, "c": 3.483}, "minus_measured": {"volume": 0.0, "a": -0.002, "c": 0.003}, "volume_above_measured_percent": 0.0}, {"method": "optB88-vdW", "program": "VASP 6.6.1", "values": {"volume": 9.98, "a": 3.14, "c": 3.507}, "minus_measured": {"volume": 0.08, "a": 0.0, "c": 0.027}, "volume_above_measured_percent": 0.8}, {"method": "PBE+D3", "program": "our DFT code", "values": {"volume": 9.72, "a": 3.122, "c": 3.455}, "minus_measured": {"volume": -0.18, "a": -0.018, "c": -0.025}, "volume_above_measured_percent": -1.8, "vCPU_hours": 0.041, "longest_run": "Our DFT code, PBE+D3 relaxation (3 atoms, 8,379 k-points, 6 steps): 22 s on 4 vCPUs (AMD EPYC)"}, {"method": "rev-vdW-DF2", "program": "VASP 6.6.1", "values": {"volume": 9.89, "a": 3.136, "c": 3.483}, "minus_measured": {"volume": -0.01, "a": -0.004, "c": 0.003}, "volume_above_measured_percent": -0.2}, {"method": "revPBE+D3", "program": "our DFT code", "values": {"volume": 9.64, "a": 3.114, "c": 3.443}, "minus_measured": {"volume": -0.26, "a": -0.026, "c": -0.037}, "volume_above_measured_percent": -2.7, "vCPU_hours": 0.041, "longest_run": "Our DFT code, revPBE+D3 relaxation (3 atoms, 8,379 k-points, 6 steps): 20 s on 4 vCPUs (AMD EPYC)"}, {"method": "rVV10", "program": "VASP 6.6.1", "values": {"volume": 10.06, "a": 3.148, "c": 3.516}, "minus_measured": {"volume": 0.16, "a": 0.008, "c": 0.036}, "volume_above_measured_percent": 1.6}, {"method": "vdW-DF-cx", "program": "VASP 6.6.1", "values": {"volume": 9.85, "a": 3.137, "c": 3.469}, "minus_measured": {"volume": -0.05, "a": -0.003, "c": -0.011}, "volume_above_measured_percent": -0.5}, {"method": "vdW-DF2", "program": "VASP 6.6.1", "values": {"volume": 10.33, "a": 3.161, "c": 3.583}, "minus_measured": {"volume": 0.43, "a": 0.021, "c": 0.103}, "volume_above_measured_percent": 4.3}, {"method": "vdW-DF3-opt2", "program": "VASP 6.6.1", "values": {"volume": 9.86, "a": 3.133, "c": 3.479}, "minus_measured": {"volume": -0.04, "a": -0.007, "c": -0.001}, "volume_above_measured_percent": -0.5}], "meta-GGAs": [{"method": "LAK", "program": "VASP 6.6.1", "values": {"volume": 10.06, "a": 3.151, "c": 3.508}, "minus_measured": {"volume": 0.16, "a": 0.011, "c": 0.028}, "volume_above_measured_percent": 1.5}, {"method": "MS2", "program": "VASP 6.6.1", "values": {"volume": 9.75, "a": 3.111, "c": 3.49}, "minus_measured": {"volume": -0.15, "a": -0.029, "c": 0.01}, "volume_above_measured_percent": -1.5}, {"method": "revTPSS", "program": "VASP 6.6.1", "values": {"volume": 9.76, "a": 3.13, "c": 3.452}, "minus_measured": {"volume": -0.14, "a": -0.01, "c": -0.028}, "volume_above_measured_percent": -1.4}, {"method": "r²SCAN", "program": "our DFT code", "values": {"volume": 9.88, "a": 3.136, "c": 3.479}, "minus_measured": {"volume": -0.02, "a": -0.004, "c": -0.001}, "volume_above_measured_percent": -0.2, "vCPU_hours": 0.056, "longest_run": "Our DFT code, r²SCAN relaxation (3 atoms, 8,379 k-points, 5 steps): 21 s on 4 vCPUs (AMD EPYC)"}, {"method": "r²SCAN", "program": "VASP 6.6.1", "values": {"volume": 9.89, "a": 3.136, "c": 3.482}, "minus_measured": {"volume": -0.01, "a": -0.004, "c": 0.002}, "volume_above_measured_percent": -0.2}, {"method": "r²SCAN", "program": "ABINIT 10.8.3", "values": {"volume": 9.89, "a": 3.136, "c": 3.482}, "minus_measured": {"volume": -0.01, "a": -0.004, "c": 0.002}, "volume_above_measured_percent": -0.2}, {"method": "r²SCAN+D3", "program": "our DFT code", "values": {"volume": 9.77, "a": 3.126, "c": 3.464}, "minus_measured": {"volume": -0.13, "a": -0.014, "c": -0.016}, "volume_above_measured_percent": -1.3, "vCPU_hours": 0.047, "longest_run": "Our DFT code, r²SCAN+D3 relaxation (3 atoms, 8,379 k-points, 6 steps): 20 s on 4 vCPUs (AMD EPYC)"}, {"method": "r²SCAN+D4", "program": "our DFT code", "values": {"volume": 9.8, "a": 3.131, "c": 3.463}, "minus_measured": {"volume": -0.1, "a": -0.009, "c": -0.017}, "volume_above_measured_percent": -1.1, "vCPU_hours": 0.044, "longest_run": "Our DFT code, r²SCAN+D4 relaxation (3 atoms, 8,379 k-points, 5 steps): 18 s on 4 vCPUs (AMD EPYC)"}, {"method": "r²SCAN+rVV10", "program": "our DFT code", "values": {"volume": 9.83, "a": 3.132, "c": 3.471}, "minus_measured": {"volume": -0.07, "a": -0.008, "c": -0.009}, "volume_above_measured_percent": -0.7, "vCPU_hours": 0.069, "longest_run": "Our DFT code, r²SCAN+rVV10 relaxation (3 atoms, 1,584 k-points, 5 steps): 11 s on 4 vCPUs (Intel Xeon)"}, {"method": "r²SCAN-L", "program": "VASP 6.6.1", "values": {"volume": 9.95, "a": 3.136, "c": 3.504}, "minus_measured": {"volume": 0.05, "a": -0.004, "c": 0.024}, "volume_above_measured_percent": 0.4}, {"method": "SCAN", "program": "VASP 6.6.1", "values": {"volume": 9.78, "a": 3.12, "c": 3.481}, "minus_measured": {"volume": -0.12, "a": -0.02, "c": 0.001}, "volume_above_measured_percent": -1.3}, {"method": "r²SCAN, at 300 K with vibrations", "program": "Our DFT code; the learned potential PET-OMAD; the learned potential PET-MAD; the learned potential PET-OMat", "structure_from": "r²SCAN", "calculation": "quasi-harmonic phonons", "notes": ["Learned potentials only chose its wavevectors and screened its stability."], "values": {"volume": 9.98}, "details": {"volume": "and 9.88 without them"}, "minus_measured": {"volume": 0.08}, "vCPU_hours": 7.6, "longest_run": "Our DFT code, r²SCAN single point (12 atoms, 252 k-points): 30 s on 16 vCPUs (Intel Xeon)"}], "hybrid functionals": [{"method": "B3LYP", "program": "our DFT code", "values": {"volume": 10.07, "a": 3.144, "c": 3.53}, "minus_measured": {"volume": 0.17, "a": 0.004, "c": 0.05}, "volume_above_measured_percent": 1.7, "vCPU_hours": 0.57, "longest_run": "Our DFT code, B3LYP relaxation (3 atoms, 900 k-points, 5 steps): 1.9 min on 16 vCPUs (Intel Xeon)"}, {"method": "HSE06", "program": "our DFT code", "values": {"volume": 9.87, "a": 3.135, "c": 3.478}, "minus_measured": {"volume": -0.03, "a": -0.005, "c": -0.002}, "volume_above_measured_percent": -0.4, "vCPU_hours": 0.29, "longest_run": "Our DFT code, HSE06 relaxation (3 atoms, 900 k-points, 4 steps): 51 s on 16 vCPUs (AMD EPYC)"}, {"method": "HSE06", "program": "VASP 6.6.1", "values": {"volume": 9.81, "a": 3.136, "c": 3.455}, "minus_measured": {"volume": -0.09, "a": -0.004, "c": -0.025}, "volume_above_measured_percent": -1.0}, {"method": "HSE06+D3", "program": "our DFT code", "values": {"volume": 9.57, "a": 3.105, "c": 3.437}, "minus_measured": {"volume": -0.33, "a": -0.035, "c": -0.043}, "volume_above_measured_percent": -3.4, "vCPU_hours": 0.41, "longest_run": "Our DFT code, HSE06+D3 relaxation (3 atoms, 900 k-points, 6 steps): 78 s on 16 vCPUs (AMD EPYC)"}, {"method": "HSEsol", "program": "our DFT code", "values": {"volume": 9.72, "a": 3.122, "c": 3.452}, "minus_measured": {"volume": -0.18, "a": -0.018, "c": -0.028}, "volume_above_measured_percent": -1.9, "vCPU_hours": 0.37, "longest_run": "Our DFT code, HSEsol relaxation (3 atoms, 900 k-points, 5 steps): 72 s on 16 vCPUs (AMD EPYC)"}, {"method": "PBE0", "program": "our DFT code", "values": {"volume": 9.86, "a": 3.134, "c": 3.477}, "minus_measured": {"volume": -0.04, "a": -0.006, "c": -0.003}, "volume_above_measured_percent": -0.4, "vCPU_hours": 0.41, "longest_run": "Our DFT code, PBE0 relaxation (3 atoms, 900 k-points, 4 steps): 80 s on 16 vCPUs (AMD EPYC)"}, {"method": "r²SCAN0", "program": "our DFT code", "values": {"volume": 9.83, "a": 3.131, "c": 3.474}, "minus_measured": {"volume": -0.07, "a": -0.009, "c": -0.006}, "volume_above_measured_percent": -0.8, "vCPU_hours": 1.2, "longest_run": "Our DFT code, r²SCAN0 relaxation (3 atoms, 900 k-points, 5 steps): 4.3 min on 16 vCPUs (Intel Xeon)"}, {"method": "r²SCANh", "program": "our DFT code", "values": {"volume": 9.86, "a": 3.133, "c": 3.479}, "minus_measured": {"volume": -0.04, "a": -0.007, "c": -0.001}, "volume_above_measured_percent": -0.4, "vCPU_hours": 0.3, "longest_run": "Our DFT code, r²SCANh relaxation (3 atoms, 900 k-points, 4 steps): 55 s on 16 vCPUs (AMD EPYC)"}]}, "without_a_value": [{"methods": ["OFR2 in VASP"], "why": "Our set-up doesn't run it."}, {"methods": ["AFQMC on the volume, on r²SCAN in our DFT code"], "why": "Our set-up doesn't run it: AFQMC isn't set up for Hf, for want of an atomic dataset with which its Hartree–Fock and RPA parts are known to be sound."}]}